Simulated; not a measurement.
{"formula": "BiSbO4", "space_group": "C2/c", "property": "permittivity and refractive index", "units": {}, "notes": ["A static permittivity can change greatly with temperature where a phonon is soft.", "The starting structure is a measured one from the Crystallography Open Database, with 12 atoms in the primitive cell.", "A method without structure_from relaxed the crystal itself. Its time sums all of its runs on this crystal, with any search of magnetic orders. A method with structure_from starts from that ground state, whose runs its time leaves out, and so does one with relaxed_again_from, which then relaxes the crystal by its own method. Runs on elements and free atoms, which many crystals share, are mostly left out too. Machines differ, so like runs' times can differ severalfold. K-points are counted before symmetry."], "notes_on_several_methods": [{"methods": ["B3LYP", "HSE06", "HSE06+D3", "HSEsol", "PBE0", "r²SCAN0", "r²SCANh"], "note": "The force constants come from a coarser k-mesh than usual, and are corrected by the change that r²SCAN shows between the two."}], "caution": "Some of these results are doubtful; see the notes after them.", "measured": [{"quantity": "static permittivity", "value": 19.3, "conditions": "by microwave dielectric measurement, on a sintered ceramic", "source": "Zhou et al., Journal of the American Ceramic Society, 2008"}], "calculated": {"the local density approximation": [{"method": "LDA", "program": "our DFT code", "structure_from": "LDA", "calculation": "the dielectric response", "caution": "Some of these results are doubtful; see the notes after them.", "values": {"static permittivity": 22.3}, "details": {"static permittivity": "a mean over directions, with 24 along a, 16.8 across it in the plane of a and b, and 26 normal to that of the calculated C2/c cell"}, "minus_measured": {"static permittivity": 3.0}, "vCPU_hours": 0.093, "longest_run": "Our DFT code, LDA DFPT Γ-point phonons, permittivity and Born charges with their ground state (12 atoms, 60 k-points, 60-point k-mesh for the density and further k-points of its own for the field's response): 21 s on 16 vCPUs (Intel Xeon)"}], "GGAs": [{"method": "BLYP", "program": "our DFT code", "structure_from": "BLYP", "calculation": "the dielectric response", "caution": "Some of these results are doubtful; see the notes after them.", "values": {"static permittivity": 20.1}, "details": {"static permittivity": "a mean over directions, with 25.2 along a, 15.6 across it in the plane of a and b, and 19.5 normal to that of the calculated C2/c cell"}, "minus_measured": {"static permittivity": 0.8}, "vCPU_hours": 0.11, "longest_run": "Our DFT code, BLYP DFPT Γ-point phonons, permittivity and Born charges with their ground state (12 atoms, 100 k-points, 100-point k-mesh for the density and further k-points of its own for the field's response): 25 s on 16 vCPUs (AMD EPYC)"}, {"method": "PBE", "program": "our DFT code", "structure_from": "PBE", "calculation": "the dielectric response", "values": {"static permittivity": 20.8}, "details": {"static permittivity": "a mean over directions, with 24.5 along a, 16.1 across it in the plane of a and b, and 21.7 normal to that of the calculated C2/c cell"}, "minus_measured": {"static permittivity": 1.5}, "vCPU_hours": 0.71, "longest_run": "Our DFT code, PBE DFPT Γ-point phonons, permittivity and Born charges with their ground state (12 atoms, 100 k-points, 120-point k-mesh for the field's response in a reduced basis): 2.7 min on 16 vCPUs (Intel Xeon)"}, {"method": "PBEsol", "program": "our DFT code", "structure_from": "PBEsol", "calculation": "the dielectric response", "caution": "Some of these results are doubtful; see the notes after them.", "values": {"static permittivity": 22.3}, "details": {"static permittivity": "a mean over directions, with 24.5 along a, 16.9 across it in the plane of a and b, and 25.7 normal to that of the calculated C2/c cell"}, "minus_measured": {"static permittivity": 3.0}, "vCPU_hours": 0.12, "longest_run": "Our DFT code, PBEsol DFPT Γ-point phonons, permittivity and Born charges with their ground state (12 atoms, 100 k-points, 100-point k-mesh for the density and further k-points of its own for the field's response): 27 s on 16 vCPUs (Intel Xeon)"}, {"method": "revPBE", "program": "our DFT code", "structure_from": "revPBE", "calculation": "the dielectric response", "caution": "Some of these results are doubtful; see the notes after them.", "values": {"static permittivity": 20.2}, "details": {"static permittivity": "a mean over directions, with 25 along a, 15.6 across it in the plane of a and b, and 19.9 normal to that of the calculated C2/c cell"}, "minus_measured": {"static permittivity": 0.9}, "vCPU_hours": 0.16, "longest_run": "Our DFT code, revPBE DFPT Γ-point phonons, permittivity and Born charges with their ground state (12 atoms, 100 k-points, 100-point k-mesh for the density and further k-points of its own for the field's response): 36 s on 16 vCPUs (Intel Xeon)"}, {"method": "RPBE", "program": "our DFT code", "structure_from": "RPBE", "calculation": "the dielectric response", "caution": "Some of these results are doubtful; see the notes after them.", "values": {"static permittivity": 20.2}, "details": {"static permittivity": "a mean over directions, with 25.3 along a, 15.6 across it in the plane of a and b, and 19.7 normal to that of the calculated C2/c cell"}, "minus_measured": {"static permittivity": 0.9}, "vCPU_hours": 0.15, "longest_run": "Our DFT code, RPBE DFPT Γ-point phonons, permittivity and Born charges with their ground state (12 atoms, 100 k-points, 100-point k-mesh for the density and further k-points of its own for the field's response): 34 s on 16 vCPUs (Intel Xeon)"}], "GGAs with dispersion forces": [{"method": "PBE+D3", "program": "our DFT code", "structure_from": "PBE+D3", "calculation": "the dielectric response", "values": {"static permittivity": 22.9}, "details": {"static permittivity": "a mean over directions, with 24.7 along a, 17.1 across it in the plane of a and b, and 26.9 normal to that of the calculated C2/c cell"}, "minus_measured": {"static permittivity": 3.6}, "vCPU_hours": 0.46, "longest_run": "Our DFT code, PBE+D3 DFPT Γ-point phonons, permittivity and Born charges with their ground state (12 atoms, 100 k-points, 120-point k-mesh for the field's response in a reduced basis): 1.7 min on 16 vCPUs (AMD EPYC)"}, {"method": "revPBE+D3", "program": "our DFT code", "structure_from": "revPBE+D3", "calculation": "the dielectric response", "caution": "Some of these results are doubtful; see the notes after them.", "values": {"static permittivity": 23.5}, "details": {"static permittivity": "a mean over directions, with 24.9 along a, 17.2 across it in the plane of a and b, and 28.3 normal to that of the calculated C2/c cell"}, "minus_measured": {"static permittivity": 4.2}, "vCPU_hours": 0.067, "longest_run": "Our DFT code, revPBE+D3 DFPT Γ-point phonons, permittivity and Born charges with their ground state (12 atoms, 100 k-points, 100-point k-mesh for the density and further k-points of its own for the field's response): 15 s on 16 vCPUs (AMD EPYC)"}], "meta-GGAs": [{"method": "r²SCAN", "program": "our DFT code", "structure_from": "r²SCAN", "calculation": "the dielectric response", "values": {"static permittivity": 19.8}, "details": {"static permittivity": "a mean over directions, with 22.7 along a, 14.6 across it in the plane of a and b, and 22.2 normal to that of the calculated C2/c cell"}, "minus_measured": {"static permittivity": 0.5}, "vCPU_hours": 0.067, "longest_run": "Our DFT code, r²SCAN DFPT Γ-point phonons, permittivity and Born charges with their ground state (12 atoms, 60 k-points, 60-point k-mesh for the density and further k-points of its own for the field's response): 15 s on 16 vCPUs (AMD EPYC)"}, {"method": "r²SCAN", "program": "VASP 6.6.1", "structure_from": "r²SCAN", "calculation": "the dielectric response", "qualified_as": {"static permittivity": "with our DFT code's ε∞"}, "notes": ["The repeat took the electronic permittivity from our DFT code, so it doesn't test that."], "values": {"static permittivity": 19.8}, "details": {"static permittivity": "a mean over directions, with 22.5 along a, 14.6 across it in the plane of a and b, and 22.2 normal to that of the calculated C2/c cell"}, "minus_measured": {"static permittivity": 0.5}}, {"method": "r²SCAN+D3", "program": "our DFT code", "structure_from": "r²SCAN+D3", "calculation": "the dielectric response", "caution": "Some of these results are doubtful; see the notes after them.", "values": {"static permittivity": 20.2}, "details": {"static permittivity": "a mean over directions, with 22.6 along a, 14.8 across it in the plane of a and b, and 23.3 normal to that of the calculated C2/c cell"}, "minus_measured": {"static permittivity": 0.9}, "vCPU_hours": 0.12, "longest_run": "Our DFT code, r²SCAN+D3 DFPT Γ-point phonons, permittivity and Born charges with their ground state (12 atoms, 60 k-points, 60-point k-mesh for the density and further k-points of its own for the field's response): 28 s on 16 vCPUs (Intel Xeon)"}, {"method": "r²SCAN+D4", "program": "our DFT code", "structure_from": "r²SCAN+D4", "calculation": "the dielectric response", "values": {"static permittivity": 20.1}, "details": {"static permittivity": "a mean over directions, with 22.6 along a, 14.7 across it in the plane of a and b, and 23.1 normal to that of the calculated C2/c cell"}, "minus_measured": {"static permittivity": 0.8}, "vCPU_hours": 0.27, "longest_run": "Our DFT code, r²SCAN+D4 finite-difference Γ-point phonons with their ground state (12 atoms, 60 k-points): 48 s on 16 vCPUs (Intel Xeon)"}, {"method": "r²SCAN+rVV10", "program": "our DFT code", "structure_from": "r²SCAN+rVV10", "calculation": "the dielectric response", "values": {"static permittivity": 20.5}, "details": {"static permittivity": "a mean over directions, with 22.7 along a, 14.9 across it in the plane of a and b, and 23.8 normal to that of the calculated C2/c cell"}, "minus_measured": {"static permittivity": 1.2}, "vCPU_hours": 0.3, "longest_run": "Our DFT code, r²SCAN+rVV10 finite-difference Γ-point phonons with their ground state (12 atoms, 60 k-points): 55 s on 16 vCPUs (Intel Xeon)"}], "hybrid functionals": [{"method": "B3LYP", "program": "our DFT code", "structure_from": "B3LYP", "calculation": "the dielectric response", "notes": ["Those differ slightly, which adds to the error of any difference between the runs, and can by itself fail a check."], "caution": "Some of these results are doubtful; see the notes after them.", "values": {"static permittivity": 18.0}, "details": {"static permittivity": "a mean over directions, with 22.8 along a, 13.5 across it in the plane of a and b, and 17.7 normal to that of the calculated C2/c cell"}, "minus_measured": {"static permittivity": -1.3}, "vCPU_hours": 7.5, "longest_run": "Our DFT code, B3LYP DFPT Γ-point phonons with their ground state (12 atoms, 30 k-points): 15 min on 16 vCPUs (AMD EPYC)", "notes_on_the_results": {"notes": ["The field's k-mesh was a little too coarse. So the response is corrected by two thirds of the change that r²SCAN shows from that mesh to a converged one, since HSE06's electronic permittivity changed by about that share in our tests."]}}, {"method": "HSE06", "program": "our DFT code", "structure_from": "HSE06", "calculation": "the dielectric response", "values": {"static permittivity": 18.4}, "details": {"static permittivity": "a mean over directions, with 22.2 along a, 13.7 across it in the plane of a and b, and 19.3 normal to that of the calculated C2/c cell"}, "minus_measured": {"static permittivity": -0.9}, "vCPU_hours": 2.9, "longest_run": "Our DFT code, HSE06 DFPT permittivity and Born charges with their ground state (12 atoms, 60 k-points): 4.3 min on 16 vCPUs (AMD EPYC)"}, {"method": "HSE06+D3", "program": "our DFT code", "structure_from": "HSE06+D3", "calculation": "the dielectric response", "values": {"static permittivity": 19.7}, "details": {"static permittivity": "a mean over directions, with 21.9 along a, 14.4 across it in the plane of a and b, and 22.8 normal to that of the calculated C2/c cell"}, "minus_measured": {"static permittivity": 0.4}, "vCPU_hours": 2.9, "longest_run": "Our DFT code, HSE06 DFPT permittivity and Born charges with their ground state (12 atoms, 64 k-points): 4.8 min on 16 vCPUs (AMD EPYC)"}, {"method": "HSEsol", "program": "our DFT code", "structure_from": "HSEsol", "calculation": "the dielectric response", "values": {"static permittivity": 19.2}, "details": {"static permittivity": "a mean over directions, with 22 along a, 14.2 across it in the plane of a and b, and 21.3 normal to that of the calculated C2/c cell"}, "minus_measured": {"static permittivity": -0.1}, "vCPU_hours": 4.6, "longest_run": "Our DFT code, HSEsol DFPT Γ-point phonons with their ground state (12 atoms, 30 k-points): 8.9 min on 16 vCPUs (Intel Xeon)"}, {"method": "PBE0", "program": "our DFT code", "structure_from": "PBE0", "calculation": "the dielectric response", "values": {"static permittivity": 18.5}, "details": {"static permittivity": "a mean over directions, with 22.2 along a, 13.7 across it in the plane of a and b, and 19.5 normal to that of the calculated C2/c cell"}, "minus_measured": {"static permittivity": -0.8}, "vCPU_hours": 3.8, "longest_run": "Our DFT code, PBE0 DFPT Γ-point phonons with their ground state (12 atoms, 30 k-points): 7.9 min on 16 vCPUs (AMD EPYC)"}, {"method": "r²SCAN0", "program": "our DFT code", "structure_from": "r²SCAN0", "calculation": "the dielectric response", "values": {"static permittivity": 18.2}, "details": {"static permittivity": "a mean over directions, with 21.4 along a, 13 across it in the plane of a and b, and 20.1 normal to that of the calculated C2/c cell"}, "minus_measured": {"static permittivity": -1.1}, "vCPU_hours": 7.7, "longest_run": "Our DFT code, r²SCAN0 DFPT Γ-point phonons with their ground state (12 atoms, 30 k-points): 18 min on 16 vCPUs (Intel Xeon)"}, {"method": "r²SCANh", "program": "our DFT code", "structure_from": "r²SCANh", "calculation": "the dielectric response", "values": {"static permittivity": 19.0}, "details": {"static permittivity": "a mean over directions, with 22.1 along a, 13.9 across it in the plane of a and b, and 21.2 normal to that of the calculated C2/c cell"}, "minus_measured": {"static permittivity": -0.3}, "vCPU_hours": 6.6, "longest_run": "Our DFT code, r²SCANh DFPT Γ-point phonons with their ground state (12 atoms, 30 k-points): 18 min on 16 vCPUs (AMD EPYC)"}]}, "notes_on_the_results": {"notes_on_several_methods": [{"methods": ["LDA", "BLYP", "PBEsol", "revPBE", "RPBE", "revPBE+D3", "r²SCAN in our DFT code, on the structure from r²SCAN", "r²SCAN+D3"], "note": "The k-mesh may be coarse for the vibrations. It wasn't refined further, since a small error in their forces would change the static permittivity by under 4%."}]}}